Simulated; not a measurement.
{"formula": "K2EuGeSe5", "space_group": "P2_1/c", "property": "cell", "units": {"volume": "Å³ per atom", "a": "Å", "b": "Å", "c": "Å", "β": "degrees"}, "notes": ["The measured volume is a single paper's, mostly at room temperature, and other papers' can differ from it by 1 or 2%.", "A calculated cell leaves out zero-point and thermal expansion, unless its method names them.", "The starting structure is a measured one from the Crystallography Open Database, with 36 atoms in the primitive cell.", "Each ground state has the lowest of a few collinear magnetic orders, which needn't be the real crystal's.", "The measured cell has been carried to the calculated one's setting, which needn't be its paper's.", "A method without structure_from relaxed the crystal itself. Its time sums all of its runs on this crystal, with any search of magnetic orders. A method with structure_from starts from that ground state, whose runs its time leaves out, and so does one with relaxed_again_from, which then relaxes the crystal by its own method. Runs on elements and free atoms, which many crystals share, are mostly left out too. Machines differ, so like runs' times can differ severalfold. K-points are counted before symmetry."], "notes_on_several_methods": [{"methods": ["AM05", "BLYP", "PBE", "PBEsol in VASP 6.6.1", "revPBE", "RPBE", "optB88-vdW", "rev-vdW-DF2", "rVV10", "vdW-DF2", "vdW-DF3-opt2"], "note": "The ground state's runs didn't search the filling of the open d or f shell, so a state of lower energy, perhaps with a gap, may have been missed."}, {"methods": ["r²SCAN", "r²SCAN+D3", "r²SCAN+D4", "r²SCAN+rVV10"], "note": "r²SCAN can make the volume of a compound of divalent Eu 5% too small. It also binds trivalent Eu too weakly, by about 0.6 eV for each Eu atom beyond its usual error, in our test against measurement."}], "caution": "Some of these results are doubtful; see the notes after them.", "measured": [{"quantity": "volume", "value": 29.22, "conditions": "at 167 K", "source": "Evenson and Dorhout, Inorganic Chemistry, 2001; COD 4319633"}, {"quantity": "a", "value": 11.806, "conditions": "at 167 K", "source": "Evenson and Dorhout, Inorganic Chemistry, 2001; COD 4319633"}, {"quantity": "b", "value": 9.963, "conditions": "at 167 K", "source": "Evenson and Dorhout, Inorganic Chemistry, 2001; COD 4319633"}, {"quantity": "c", "value": 8.946, "conditions": "at 167 K", "source": "Evenson and Dorhout, Inorganic Chemistry, 2001; COD 4319633"}, {"quantity": "β", "value": 91.19, "conditions": "at 167 K", "source": "Evenson and Dorhout, Inorganic Chemistry, 2001; COD 4319633"}], "calculated": {"the local density approximation": [{"method": "LDA", "program": "our DFT code", "values": {"volume": 26.57, "a": 11.559, "b": 9.681, "c": 8.549, "β": 89.45}, "minus_measured": {"volume": -2.65, "a": -0.247, "b": -0.282, "c": -0.397, "β": -1.74}, "volume_above_measured_percent": -9.1, "magnetic_order": "antiferromagnetic", "vCPU_hours": 7.8, "longest_run": "Our DFT code, LDA single point with band energies (36 atoms, 54 k-points, bands at 80 k-points, spin-polarised): 3.8 min on 16 vCPUs (AMD EPYC)"}], "GGAs": [{"method": "AM05", "program": "VASP 6.6.1", "values": {"volume": 28.75, "a": 11.816, "b": 9.949, "c": 8.805, "β": 89.79}, "minus_measured": {"volume": -0.47, "a": 0.01, "b": -0.014, "c": -0.141, "β": -1.4}, "volume_above_measured_percent": -1.6, "magnetic_order": "antiferromagnetic"}, {"method": "BLYP", "program": "our DFT code", "caution": "Some of these results are doubtful; see the notes after them.", "values": {"volume": 32.68, "a": 12.151, "b": 10.435, "c": 9.277, "β": 90.1}, "minus_measured": {"volume": 3.46, "a": 0.345, "b": 0.472, "c": 0.331, "β": -1.09}, "volume_above_measured_percent": 11.8, "magnetic_order": "antiferromagnetic, undecided", "vCPU_hours": 13, "longest_run": "Our DFT code, BLYP relaxation (36 atoms, 54 k-points, spin-polarised, 12 steps): 12 min on 16 vCPUs (Intel Xeon)"}, {"method": "PBE", "program": "VASP 6.6.1", "caution": "Some of these results are doubtful; see the notes after them.", "values": {"volume": 30.0, "a": 11.948, "b": 10.107, "c": 8.943, "β": 89.82}, "minus_measured": {"volume": 0.78, "a": 0.142, "b": 0.144, "c": -0.003, "β": -1.37}, "volume_above_measured_percent": 2.7, "magnetic_order": "antiferromagnetic, undecided"}, {"method": "PBE", "program": "our DFT code", "caution": "Some of these results are doubtful; see the notes after them.", "values": {"volume": 30.06, "a": 11.939, "b": 10.117, "c": 8.958, "β": 89.9}, "minus_measured": {"volume": 0.84, "a": 0.133, "b": 0.154, "c": 0.012, "β": -1.29}, "volume_above_measured_percent": 2.9, "magnetic_order": "antiferromagnetic, undecided", "vCPU_hours": 11, "longest_run": "Our DFT code, PBE single point (36 atoms, 96 k-points, spin-polarised): 3.7 min on 16 vCPUs (AMD EPYC)"}, {"method": "PBEsol", "program": "our DFT code", "notes": ["PBEsol puts Eu's filled 4f levels too high, which narrows the gap of a compound of divalent Eu or closes it, and its volume can be 10% too small."], "values": {"volume": 27.98, "a": 11.733, "b": 9.854, "c": 8.711, "β": 89.85}, "minus_measured": {"volume": -1.24, "a": -0.073, "b": -0.109, "c": -0.235, "β": -1.34}, "volume_above_measured_percent": -4.3, "magnetic_order": "antiferromagnetic, undecided", "vCPU_hours": 8.4, "longest_run": "Our DFT code, PBEsol single point with band energies (36 atoms, 54 k-points, bands at 71 k-points, spin-polarised): 5.8 min on 16 vCPUs (Intel Xeon)"}, {"method": "PBEsol", "program": "VASP 6.6.1", "values": {"volume": 28.19, "a": 11.773, "b": 9.873, "c": 8.732, "β": 89.74}, "minus_measured": {"volume": -1.03, "a": -0.033, "b": -0.09, "c": -0.214, "β": -1.45}, "volume_above_measured_percent": -3.5, "magnetic_order": "antiferromagnetic"}, {"method": "revPBE", "program": "our DFT code", "caution": "Some of these results are doubtful; see the notes after them.", "values": {"volume": 31.95, "a": 12.102, "b": 10.355, "c": 9.178, "β": 90.25}, "minus_measured": {"volume": 2.73, "a": 0.296, "b": 0.392, "c": 0.232, "β": -0.94}, "volume_above_measured_percent": 9.3, "magnetic_order": "antiferromagnetic, undecided", "vCPU_hours": 12, "longest_run": "Our DFT code, revPBE single point with band energies (36 atoms, 36 k-points, bands at 69 k-points, spin-polarised): 7.5 min on 16 vCPUs (Intel Xeon)"}, {"method": "RPBE", "program": "our DFT code", "caution": "Some of these results are doubtful; see the notes after them.", "values": {"volume": 32.54, "a": 12.145, "b": 10.431, "c": 9.248, "β": 90.36}, "minus_measured": {"volume": 3.32, "a": 0.339, "b": 0.468, "c": 0.302, "β": -0.83}, "volume_above_measured_percent": 11.4, "magnetic_order": "ferromagnetic, undecided", "vCPU_hours": 13, "longest_run": "Our DFT code, RPBE single point (36 atoms, 72 k-points, spin-polarised): 3.5 min on 16 vCPUs (Intel Xeon)"}], "GGAs with dispersion forces": [{"method": "BEEF-vdW", "program": "VASP 6.6.1", "values": {"volume": 30.99, "a": 12.052, "b": 10.216, "c": 9.061, "β": 90.52}, "minus_measured": {"volume": 1.77, "a": 0.246, "b": 0.253, "c": 0.115, "β": -0.67}, "volume_above_measured_percent": 6.0, "magnetic_order": "ferromagnetic, undecided"}, {"method": "optB86b-vdW", "program": "VASP 6.6.1", "values": {"volume": 28.48, "a": 11.813, "b": 9.904, "c": 8.763, "β": 89.74}, "minus_measured": {"volume": -0.74, "a": 0.007, "b": -0.059, "c": -0.183, "β": -1.45}, "volume_above_measured_percent": -2.6, "magnetic_order": "antiferromagnetic"}, {"method": "optB88-vdW", "program": "VASP 6.6.1", "values": {"volume": 28.94, "a": 11.868, "b": 9.96, "c": 8.813, "β": 89.61}, "minus_measured": {"volume": -0.28, "a": 0.062, "b": -0.003, "c": -0.133, "β": -1.58}, "volume_above_measured_percent": -1.0, "magnetic_order": "antiferromagnetic"}, {"method": "PBE+D3", "program": "our DFT code", "values": {"volume": 28.1, "a": 11.762, "b": 9.858, "c": 8.723, "β": 89.96}, "minus_measured": {"volume": -1.12, "a": -0.044, "b": -0.105, "c": -0.223, "β": -1.23}, "volume_above_measured_percent": -3.9, "magnetic_order": "antiferromagnetic, undecided", "vCPU_hours": 9.1, "longest_run": "Our DFT code, PBE+D3 single point with band energies (36 atoms, 54 k-points, bands at 71 k-points, spin-polarised): 3.5 min on 16 vCPUs (AMD EPYC)"}, {"method": "rev-vdW-DF2", "program": "VASP 6.6.1", "values": {"volume": 28.66, "a": 11.84, "b": 9.926, "c": 8.779, "β": 89.66}, "minus_measured": {"volume": -0.56, "a": 0.034, "b": -0.037, "c": -0.167, "β": -1.53}, "volume_above_measured_percent": -1.9, "magnetic_order": "antiferromagnetic"}, {"method": "revPBE+D3", "program": "our DFT code", "values": {"volume": 27.84, "a": 11.76, "b": 9.801, "c": 8.696, "β": 90.25}, "minus_measured": {"volume": -1.38, "a": -0.046, "b": -0.162, "c": -0.25, "β": -0.94}, "volume_above_measured_percent": -4.7, "magnetic_order": "antiferromagnetic, undecided", "vCPU_hours": 8.5, "longest_run": "Our DFT code, revPBE+D3 single point with band energies (36 atoms, 54 k-points, bands at 71 k-points, spin-polarised): 5.0 min on 16 vCPUs (Intel Xeon)"}, {"method": "rVV10", "program": "VASP 6.6.1", "values": {"volume": 29.49, "a": 11.968, "b": 10.017, "c": 8.856, "β": 89.44}, "minus_measured": {"volume": 0.27, "a": 0.162, "b": 0.054, "c": -0.09, "β": -1.75}, "volume_above_measured_percent": 0.9, "magnetic_order": "antiferromagnetic, undecided"}, {"method": "vdW-DF-cx", "program": "VASP 6.6.1", "values": {"volume": 28.16, "a": 11.784, "b": 9.85, "c": 8.735, "β": 90}, "minus_measured": {"volume": -1.06, "a": -0.022, "b": -0.113, "c": -0.211, "β": -1.19}, "volume_above_measured_percent": -3.6, "magnetic_order": "antiferromagnetic"}, {"method": "vdW-DF2", "program": "VASP 6.6.1", "caution": "Some of these results are doubtful; see the notes after them.", "values": {"volume": 31.8, "a": 12.22, "b": 10.293, "c": 9.102, "β": 89.39}, "minus_measured": {"volume": 2.58, "a": 0.414, "b": 0.33, "c": 0.156, "β": -1.8}, "volume_above_measured_percent": 8.8, "magnetic_order": "antiferromagnetic, undecided"}, {"method": "vdW-DF3-opt2", "program": "VASP 6.6.1", "values": {"volume": 28.3, "a": 11.798, "b": 9.885, "c": 8.737, "β": 89.58}, "minus_measured": {"volume": -0.92, "a": -0.008, "b": -0.078, "c": -0.209, "β": -1.61}, "volume_above_measured_percent": -3.1, "magnetic_order": "antiferromagnetic"}], "meta-GGAs": [{"method": "LAK", "program": "VASP 6.6.1", "values": {"volume": 30.25, "a": 12.03, "b": 10.086, "c": 8.975, "β": 90.28}, "minus_measured": {"volume": 1.03, "a": 0.224, "b": 0.123, "c": 0.029, "β": -0.91}, "volume_above_measured_percent": 3.5, "magnetic_order": "ferromagnetic, undecided"}, {"method": "r²SCAN", "program": "our DFT code", "values": {"volume": 29.21, "a": 11.826, "b": 10, "c": 8.894, "β": 90.51}, "minus_measured": {"volume": -0.01, "a": 0.02, "b": 0.037, "c": -0.052, "β": -0.68}, "volume_above_measured_percent": 0.0, "magnetic_order": "ferromagnetic, undecided", "vCPU_hours": 9.6, "longest_run": "Our DFT code, r²SCAN single point (72 atoms, 24 k-points, spin-polarised): 3.8 min on 16 vCPUs (Intel Xeon)"}, {"method": "r²SCAN", "program": "VASP 6.6.1", "values": {"volume": 29.21, "a": 11.836, "b": 10, "c": 8.885, "β": 90.31}, "minus_measured": {"volume": -0.01, "a": 0.03, "b": 0.037, "c": -0.061, "β": -0.88}, "volume_above_measured_percent": -0.1, "magnetic_order": "ferromagnetic, undecided"}, {"method": "r²SCAN+D3", "program": "our DFT code", "values": {"volume": 28.35, "a": 11.734, "b": 9.888, "c": 8.798, "β": 90.46}, "minus_measured": {"volume": -0.87, "a": -0.072, "b": -0.075, "c": -0.148, "β": -0.73}, "volume_above_measured_percent": -3.0, "magnetic_order": "ferromagnetic, undecided", "vCPU_hours": 11, "longest_run": "Our DFT code, r²SCAN+D3 single point with band energies (36 atoms, 48 k-points, bands at 71 k-points, spin-polarised): 5.3 min on 16 vCPUs (Intel Xeon)"}, {"method": "r²SCAN+D4", "program": "our DFT code", "values": {"volume": 28.71, "a": 11.781, "b": 9.935, "c": 8.829, "β": 90.45}, "minus_measured": {"volume": -0.51, "a": -0.025, "b": -0.028, "c": -0.117, "β": -0.74}, "volume_above_measured_percent": -1.8, "magnetic_order": "ferromagnetic, undecided", "vCPU_hours": 11, "longest_run": "Our DFT code, r²SCAN+D4 single point with band energies (36 atoms, 48 k-points, bands at 71 k-points, spin-polarised): 5.4 min on 16 vCPUs (Intel Xeon)"}, {"method": "r²SCAN+rVV10", "program": "our DFT code", "values": {"volume": 28.39, "a": 11.747, "b": 9.885, "c": 8.801, "β": 90.51}, "minus_measured": {"volume": -0.83, "a": -0.059, "b": -0.078, "c": -0.145, "β": -0.68}, "volume_above_measured_percent": -2.9, "magnetic_order": "ferromagnetic, undecided", "vCPU_hours": 13, "longest_run": "Our DFT code, r²SCAN+rVV10 relaxation (36 atoms, 24 k-points, spin-polarised, 10 steps): 8.2 min on 16 vCPUs (Intel Xeon)"}], "hybrid functionals": [{"method": "B3LYP", "program": "our DFT code", "values": {"volume": 32.09, "a": 12.177, "b": 10.349, "c": 9.17, "β": 90.92}, "minus_measured": {"volume": 2.87, "a": 0.371, "b": 0.386, "c": 0.224, "β": -0.27}, "volume_above_measured_percent": 9.8, "magnetic_order": "ferromagnetic", "vCPU_hours": 18, "longest_run": "Our DFT code, B3LYP single point (36 atoms, 2 k-points, spin-polarised): 14 min on 16 vCPUs (Intel Xeon)"}, {"method": "HSE06", "program": "our DFT code", "values": {"volume": 29.99, "a": 11.851, "b": 10.124, "c": 9.001, "β": 91.16}, "minus_measured": {"volume": 0.77, "a": 0.045, "b": 0.161, "c": 0.055, "β": -0.03}, "volume_above_measured_percent": 2.6, "magnetic_order": "ferromagnetic", "vCPU_hours": 18, "longest_run": "Our DFT code, HSE06 single point (36 atoms, 2 k-points, spin-polarised): 18 min on 16 vCPUs (Intel Xeon)"}, {"method": "HSE06+D3", "program": "our DFT code", "values": {"volume": 27.44, "a": 11.591, "b": 9.766, "c": 8.728, "β": 91.38}, "minus_measured": {"volume": -1.78, "a": -0.215, "b": -0.197, "c": -0.218, "β": 0.19}, "volume_above_measured_percent": -6.1, "magnetic_order": "ferromagnetic", "vCPU_hours": 18, "longest_run": "Our DFT code, HSE06+D3 single point (36 atoms, 2 k-points, spin-polarised): 13 min on 16 vCPUs (Intel Xeon)"}, {"method": "HSEsol", "program": "our DFT code", "values": {"volume": 28.45, "a": 11.679, "b": 9.95, "c": 8.815, "β": 90.96}, "minus_measured": {"volume": -0.77, "a": -0.127, "b": -0.013, "c": -0.131, "β": -0.23}, "volume_above_measured_percent": -2.6, "magnetic_order": "ferromagnetic", "vCPU_hours": 38, "longest_run": "Our DFT code, HSEsol relaxation (36 atoms, 2 k-points, spin-polarised, 7 steps): 58 min on 16 vCPUs (AMD EPYC)"}, {"method": "PBE0", "program": "our DFT code", "values": {"volume": 29.96, "a": 11.863, "b": 10.115, "c": 8.99, "β": 91.13}, "minus_measured": {"volume": 0.74, "a": 0.057, "b": 0.152, "c": 0.044, "β": -0.06}, "volume_above_measured_percent": 2.5, "magnetic_order": "ferromagnetic", "vCPU_hours": 18, "longest_run": "Our DFT code, PBE0 single point (36 atoms, 2 k-points, spin-polarised): 15 min on 16 vCPUs (Intel Xeon)"}, {"method": "r²SCAN0", "program": "our DFT code", "values": {"volume": 29.44, "a": 11.841, "b": 10.01, "c": 8.946, "β": 91.33}, "minus_measured": {"volume": 0.22, "a": 0.035, "b": 0.047, "c": 0.0, "β": 0.14}, "volume_above_measured_percent": 0.8, "magnetic_order": "ferromagnetic", "vCPU_hours": 17, "longest_run": "Our DFT code, r²SCAN0 single point (36 atoms, 2 k-points, spin-polarised): 13 min on 16 vCPUs (AMD EPYC)"}, {"method": "r²SCANh", "program": "our DFT code", "values": {"volume": 29.35, "a": 11.827, "b": 10.015, "c": 8.922, "β": 91.13}, "minus_measured": {"volume": 0.13, "a": 0.021, "b": 0.052, "c": -0.024, "β": -0.06}, "volume_above_measured_percent": 0.4, "magnetic_order": "ferromagnetic", "vCPU_hours": 17, "longest_run": "Our DFT code, r²SCANh single point (36 atoms, 2 k-points, spin-polarised): 15 min on 16 vCPUs (Intel Xeon)"}]}, "without_a_value": [{"methods": ["r²SCAN in ABINIT"], "why": "It gave no result. It was stopped before it finished."}, {"methods": ["SCAN in VASP"], "why": "Our set-up doesn't run it."}, {"methods": ["revTPSS in VASP"], "why": "Our set-up doesn't run it."}, {"methods": ["MS2 in VASP"], "why": "Our set-up doesn't run it."}, {"methods": ["r²SCAN-L in VASP"], "why": "Our set-up doesn't run it."}, {"methods": ["OFR2 in VASP"], "why": "Our set-up doesn't run it."}], "notes_on_the_results": {"notes_on_several_methods": [{"methods": ["BLYP", "PBE", "revPBE", "RPBE", "vdW-DF2"], "note": "Its relaxation moved far from the starting structure, so its bonding may differ from the real crystal's."}]}}